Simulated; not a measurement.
{"formula": "BP", "space_group": "F-43m", "property": "formation and cohesive energy", "units": {"formation energy": "eV per atom", "cohesive energy": "eV per atom"}, "notes": ["A measured enthalpy of formation is usually for about 298 K, and from the elements in their standard states. It includes zero-point motion and the heat that the compound and its elements take up from 0 K, which a calculated formation energy leaves out.", "A measured cohesive energy includes spin–orbit coupling, which usually lowers it, and which matters only with heavier elements. Zero-point motion, which a calculated one leaves out, lowers it too, unless that has been taken out.", "The measured volume is a single paper's, mostly at room temperature, and other papers' can differ from it by 1 or 2%.", "The starting structure is a measured one from the Crystallography Open Database, with 2 atoms in the primitive cell.", "A method without structure_from relaxed the crystal itself. Its time sums all of its runs on this crystal, with any search of magnetic orders. A method with structure_from starts from that ground state, whose runs its time leaves out, and so does one with relaxed_again_from, which then relaxes the crystal by its own method. Runs on elements and free atoms, which many crystals share, are mostly left out too. Machines differ, so like runs' times can differ severalfold. K-points are counted before symmetry."], "measured": [{"quantity": "enthalpy of formation", "value": -0.598, "conditions": "give or take 0.024, from β-rhombohedral boron and white phosphorus, at 298 K, by fluorine combustion calorimetry, taken here to be of the form with space group F-43m", "source": "Gross et al., Transactions of the Faraday Society, 1969", "remark": "White phosphorus lies well above the black form that is calculated."}, {"quantity": "cohesive energy", "value": 5.14, "conditions": "with the zero-point energy taken out", "source": "quoted by Goldzak et al., arXiv:2208.04865, 2022"}], "calculated": {"learned potentials": [{"method": "MACE-MPA-0 (a learned potential that was trained on PBE), at its own relaxed structure and not DFT's", "program": "UPET 0.3.1; MACE 0.3.16; ASE 3.30", "values": {"formation energy": -0.414}, "minus_measured": {"formation energy": 0.184}, "vCPU_hours": 0.18, "longest_run": "The learned potentials MACE-MPA-0, PET-MAD, PET-OMat and PET-OMATPES, relaxation in each (12 atoms): 28 s on 4 vCPUs (AMD EPYC)", "time_is_shared_with": ["PET-MAD", "PET-OMATPES", "PET-OMat"]}, {"method": "PET-MAD (a learned potential that was trained on r²SCAN), at its own relaxed structure and not DFT's", "program": "UPET 0.3.1; MACE 0.3.16; ASE 3.30", "values": {"formation energy": -0.498}, "minus_measured": {"formation energy": 0.1}, "vCPU_hours": 0.18, "longest_run": "The learned potentials MACE-MPA-0, PET-MAD, PET-OMat and PET-OMATPES, relaxation in each (12 atoms): 28 s on 4 vCPUs (AMD EPYC)", "time_is_shared_with": ["PET-OMATPES", "PET-OMat", "MACE-MPA-0"]}, {"method": "PET-OMat (a learned potential that was trained on PBE), at its own relaxed structure and not DFT's", "program": "UPET 0.3.1; MACE 0.3.16; ASE 3.30", "values": {"formation energy": -0.422}, "minus_measured": {"formation energy": 0.176}, "vCPU_hours": 0.18, "longest_run": "The learned potentials MACE-MPA-0, PET-MAD, PET-OMat and PET-OMATPES, relaxation in each (12 atoms): 28 s on 4 vCPUs (AMD EPYC)", "time_is_shared_with": ["PET-MAD", "PET-OMATPES", "MACE-MPA-0"]}, {"method": "PET-OMATPES (a learned potential that was trained on r²SCAN), at its own relaxed structure and not DFT's", "program": "UPET 0.3.1; MACE 0.3.16; ASE 3.30", "values": {"formation energy": -0.497}, "minus_measured": {"formation energy": 0.101}, "vCPU_hours": 0.18, "longest_run": "The learned potentials MACE-MPA-0, PET-MAD, PET-OMat and PET-OMATPES, relaxation in each (12 atoms): 28 s on 4 vCPUs (AMD EPYC)", "time_is_shared_with": ["PET-MAD", "PET-OMat", "MACE-MPA-0"]}], "the local density approximation": [{"method": "LDA", "program": "our DFT code", "notes": ["Its PAW files were made for PBE, and in tests two programs' LDA formation energies typically differed by 0.01 eV per atom, and by 0.02 in oxides."], "values": {"formation energy": -0.453}, "minus_measured": {"formation energy": 0.145}, "volume_above_measured_percent": -3.1, "vCPU_hours": 0.0067, "longest_run": "Our DFT code, LDA relaxation (2 atoms, 7×7×7 k-mesh, 4 steps): 2 s on 4 vCPUs (Intel Xeon)"}], "GGAs": [{"method": "AM05", "program": "VASP 6.6.1", "values": {"formation energy": -0.433}, "minus_measured": {"formation energy": 0.165}, "volume_above_measured_percent": -1.3}, {"method": "BLYP", "program": "our DFT code", "values": {"formation energy": -0.404}, "minus_measured": {"formation energy": 0.194}, "volume_above_measured_percent": 3.9, "vCPU_hours": 0.0067, "longest_run": "Our DFT code, BLYP relaxation (2 atoms, 7×7×7 k-mesh, 5 steps): 2 s on 4 vCPUs (Intel Xeon)"}, {"method": "PBE", "program": "VASP 6.6.1", "values": {"formation energy": -0.428}, "minus_measured": {"formation energy": 0.17}, "volume_above_measured_percent": 0.8}, {"method": "PBE", "program": "our DFT code", "values": {"formation energy": -0.429}, "minus_measured": {"formation energy": 0.169}, "volume_above_measured_percent": 0.7, "vCPU_hours": 0.01, "longest_run": "Our DFT code, PBE relaxation (2 atoms, 7×7×7 k-mesh, 4 steps): 2 s on 4 vCPUs (Intel Xeon)"}, {"method": "PBEsol", "program": "our DFT code", "values": {"formation energy": -0.442}, "minus_measured": {"formation energy": 0.156}, "volume_above_measured_percent": -1.2, "vCPU_hours": 0.0056, "longest_run": "Our DFT code, PBEsol single point (2 atoms, 7×7×7 k-mesh, spin-polarised): 1 s on 4 vCPUs (Intel Xeon)"}, {"method": "PBEsol", "program": "VASP 6.6.1", "values": {"formation energy": -0.44}, "minus_measured": {"formation energy": 0.158}, "volume_above_measured_percent": -1.1}, {"method": "revPBE", "program": "our DFT code", "values": {"formation energy": -0.407}, "minus_measured": {"formation energy": 0.191}, "volume_above_measured_percent": 2.1, "vCPU_hours": 0.0078, "longest_run": "Our DFT code, revPBE relaxation (2 atoms, 7×7×7 k-mesh, 5 steps): 2 s on 4 vCPUs (Intel Xeon)"}, {"method": "RPBE", "program": "our DFT code", "values": {"formation energy": -0.399}, "minus_measured": {"formation energy": 0.199}, "volume_above_measured_percent": 2.5, "vCPU_hours": 0.0078, "longest_run": "Our DFT code, RPBE relaxation (2 atoms, 7×7×7 k-mesh, 5 steps): 2 s on 4 vCPUs (Intel Xeon)"}], "GGAs with dispersion forces": [{"method": "BEEF-vdW", "program": "VASP 6.6.1", "values": {"formation energy": -0.436}, "minus_measured": {"formation energy": 0.162}, "volume_above_measured_percent": 0.7}, {"method": "optB86b-vdW", "program": "VASP 6.6.1", "values": {"formation energy": -0.452}, "minus_measured": {"formation energy": 0.146}, "volume_above_measured_percent": 0.4}, {"method": "optB88-vdW", "program": "VASP 6.6.1", "values": {"formation energy": -0.456}, "minus_measured": {"formation energy": 0.142}, "volume_above_measured_percent": 1.0}, {"method": "PBE+D3", "program": "our DFT code", "values": {"formation energy": -0.468}, "minus_measured": {"formation energy": 0.13}, "volume_above_measured_percent": -2.0, "vCPU_hours": 0.0078, "longest_run": "Our DFT code, PBE+D3 relaxation (2 atoms, 7×7×7 k-mesh, 5 steps): 2 s on 4 vCPUs (Intel Xeon)"}, {"method": "rev-vdW-DF2", "program": "VASP 6.6.1", "values": {"formation energy": -0.448}, "minus_measured": {"formation energy": 0.15}, "volume_above_measured_percent": 0.3}, {"method": "revPBE+D3", "program": "our DFT code", "values": {"formation energy": -0.488}, "minus_measured": {"formation energy": 0.11}, "volume_above_measured_percent": -3.5, "vCPU_hours": 0.0078, "longest_run": "Our DFT code, revPBE+D3 relaxation (2 atoms, 7×7×7 k-mesh, 5 steps): 2 s on 4 vCPUs (Intel Xeon)"}, {"method": "rVV10", "program": "VASP 6.6.1", "values": {"formation energy": -0.426}, "minus_measured": {"formation energy": 0.172}, "volume_above_measured_percent": 1.9}, {"method": "vdW-DF-cx", "program": "VASP 6.6.1", "values": {"formation energy": -0.451}, "minus_measured": {"formation energy": 0.147}, "volume_above_measured_percent": 0.1}, {"method": "vdW-DF2", "program": "VASP 6.6.1", "values": {"formation energy": -0.406}, "minus_measured": {"formation energy": 0.192}, "volume_above_measured_percent": 4.6}, {"method": "vdW-DF3-opt2", "program": "VASP 6.6.1", "values": {"formation energy": -0.448}, "minus_measured": {"formation energy": 0.15}, "volume_above_measured_percent": -0.1}, {"method": "BEEF-vdW, with its ensemble's spread", "program": "VASP 6.6.1", "relaxed_again_from": "r²SCAN", "uncertainty_of_the_calculation": {"formation energy": 0.04}, "values": {"formation energy": -0.436}, "minus_measured": {"formation energy": 0.162}}], "meta-GGAs": [{"method": "LAK", "program": "VASP 6.6.1", "values": {"formation energy": -0.502}, "minus_measured": {"formation energy": 0.096}, "volume_above_measured_percent": 1.3}, {"method": "MS2", "program": "VASP 6.6.1", "values": {"formation energy": -0.539}, "minus_measured": {"formation energy": 0.059}, "volume_above_measured_percent": -1.0}, {"method": "revTPSS", "program": "VASP 6.6.1", "notes": ["In our tests this functional took one or more elements, which it isn't run on, to energies that seem too low by over 0.1 eV per atom. A compound could do the same."], "values": {"formation energy": -0.387}, "minus_measured": {"formation energy": 0.211}, "volume_above_measured_percent": -0.6}, {"method": "r²SCAN", "program": "our DFT code", "values": {"formation energy": -0.484, "cohesive energy": 5.27}, "minus_measured": {"formation energy": 0.114, "cohesive energy": 0.13}, "volume_above_measured_percent": -0.1, "vCPU_hours": 0.0078, "longest_run": "Our DFT code, r²SCAN single point (2 atoms, 7×7×7 k-mesh, spin-polarised): 2 s on 4 vCPUs (Intel Xeon)", "notes_on_the_results": {"notes": ["Its formation energy is from α-rhombohedral B (space group R-3m) and black P (space group Cmce; measured enthalpies usually start from red P or else from white P, which lies higher)."]}}, {"method": "r²SCAN", "program": "VASP 6.6.1", "values": {"formation energy": -0.482, "cohesive energy": 5.26}, "minus_measured": {"formation energy": 0.116, "cohesive energy": 0.12}, "volume_above_measured_percent": -0.2}, {"method": "r²SCAN", "program": "ABINIT 10.8.3", "values": {"formation energy": -0.489}, "minus_measured": {"formation energy": 0.109}, "volume_above_measured_percent": -0.1}, {"method": "r²SCAN+D3", "program": "our DFT code", "values": {"formation energy": -0.505}, "minus_measured": {"formation energy": 0.093}, "volume_above_measured_percent": -1.3, "vCPU_hours": 0.0089, "longest_run": "Our DFT code, r²SCAN+D3 single point (2 atoms, 7×7×7 k-mesh, spin-polarised): 2 s on 4 vCPUs (Intel Xeon)"}, {"method": "r²SCAN+D4", "program": "our DFT code", "values": {"formation energy": -0.504}, "minus_measured": {"formation energy": 0.094}, "volume_above_measured_percent": -1.1, "vCPU_hours": 0.0078, "longest_run": "Our DFT code, r²SCAN+D4 single point (2 atoms, 7×7×7 k-mesh, spin-polarised): 2 s on 4 vCPUs (Intel Xeon)"}, {"method": "r²SCAN+rVV10", "program": "our DFT code", "values": {"formation energy": -0.495, "cohesive energy": 5.42}, "minus_measured": {"formation energy": 0.103, "cohesive energy": 0.28}, "volume_above_measured_percent": -0.5, "vCPU_hours": 0.012, "longest_run": "Our DFT code, r²SCAN+rVV10 single point (2 atoms, 7×7×7 k-mesh, spin-polarised): 3 s on 4 vCPUs (Intel Xeon)"}, {"method": "r²SCAN-L", "program": "VASP 6.6.1", "notes": ["In our tests this functional took one or more elements, which it isn't run on, to energies that seem too low by over 0.1 eV per atom. A compound could do the same."], "values": {"formation energy": -0.455}, "minus_measured": {"formation energy": 0.143}, "volume_above_measured_percent": 0.1}, {"method": "SCAN", "program": "VASP 6.6.1", "values": {"formation energy": -0.501}, "minus_measured": {"formation energy": 0.097}, "volume_above_measured_percent": -0.8, "notes_on_the_results": {"notes": ["Its formation energy is from α-rhombohedral B (space group R-3m) and black P (space group Cmce; measured enthalpies usually start from red P or else from white P, which lies higher)."]}}], "hybrid functionals": [{"method": "B3LYP", "program": "our DFT code", "values": {"formation energy": -0.47}, "minus_measured": {"formation energy": 0.128}, "volume_above_measured_percent": 1.6, "vCPU_hours": 0.052, "longest_run": "Our DFT code, B3LYP single point with band energies (2 atoms, 9×9×9 k-mesh, bands at 2 k-points): 5 s on 16 vCPUs (Intel Xeon)"}, {"method": "HSE06", "program": "our DFT code", "values": {"formation energy": -0.493}, "minus_measured": {"formation energy": 0.105}, "volume_above_measured_percent": -0.9, "vCPU_hours": 0.063, "longest_run": "Our DFT code, HSE06 relaxation (2 atoms, 6×6×6 k-mesh, 4 steps): 6 s on 16 vCPUs (Intel Xeon)", "notes_on_the_results": {"notes": ["Its formation energy is from α-rhombohedral B (space group R-3m) and black P (space group Cmce; measured enthalpies usually start from red P or else from white P, which lies higher)."]}}, {"method": "HSE06", "program": "VASP 6.6.1", "values": {"formation energy": -0.494}, "minus_measured": {"formation energy": 0.104}, "volume_above_measured_percent": -0.9}, {"method": "HSE06+D3", "program": "our DFT code", "values": {"formation energy": -0.535}, "minus_measured": {"formation energy": 0.063}, "volume_above_measured_percent": -3.5, "vCPU_hours": 0.06, "longest_run": "Our DFT code, HSE06+D3 relaxation (2 atoms, 6×6×6 k-mesh, 5 steps): 6 s on 16 vCPUs (Intel Xeon)"}, {"method": "HSEsol", "program": "our DFT code", "values": {"formation energy": -0.505}, "minus_measured": {"formation energy": 0.093}, "volume_above_measured_percent": -2.0, "vCPU_hours": 0.11, "longest_run": "Our DFT code, HSEsol relaxation (2 atoms, 6×6×6 k-mesh, 4 steps): 13 s on 16 vCPUs (Intel Xeon)"}, {"method": "PBE0", "program": "our DFT code", "values": {"formation energy": -0.495}, "minus_measured": {"formation energy": 0.103}, "volume_above_measured_percent": -0.9, "vCPU_hours": 0.09, "longest_run": "Our DFT code, PBE0 single point with band energies (2 atoms, 9×9×9 k-mesh, bands at 2 k-points): 13 s on 16 vCPUs (Intel Xeon)"}, {"method": "r²SCAN0", "program": "our DFT code", "values": {"formation energy": -0.518}, "minus_measured": {"formation energy": 0.08}, "volume_above_measured_percent": -1.2, "vCPU_hours": 0.063, "longest_run": "Our DFT code, r²SCAN0 relaxation (2 atoms, 6×6×6 k-mesh, 4 steps): 6 s on 16 vCPUs (Intel Xeon)"}, {"method": "r²SCANh", "program": "our DFT code", "values": {"formation energy": -0.498}, "minus_measured": {"formation energy": 0.1}, "volume_above_measured_percent": -0.5, "vCPU_hours": 0.11, "longest_run": "Our DFT code, r²SCANh relaxation (2 atoms, 6×6×6 k-mesh, 4 steps): 13 s on 16 vCPUs (Intel Xeon)"}], "the RPA": [{"method": "RPA", "program": "VASP 6.6.1", "structure_from": "r²SCAN", "uncertainty_of_the_calculation": {"formation energy": 0.03, "cohesive energy": 0.05}, "notes": ["The RPA's orbitals, r²SCAN's and not PBEsol's, were chosen here partly because they matched measured energies and volumes slightly better, in tests that may have included this crystal."], "values": {"formation energy": -0.52, "cohesive energy": 4.98}, "minus_measured": {"formation energy": 0.08, "cohesive energy": -0.16}}], "quantum Monte Carlo and coupled clusters": [{"method": "AFQMC", "program": "Our DFT code; VASP 6.6.1", "structure_from": "r²SCAN", "uncertainty_of_the_calculation": {"cohesive energy": 0.06}, "notes": ["Our DFT code calculated the energy by auxiliary-field quantum Monte Carlo (AFQMC) for the structure that r²SCAN relaxed, in a supercell of 8 atoms at one k-point, with a basis made from PBEsol's orbitals. VASP carried it to the infinite crystal by the random-phase approximation (RPA) on Hartree–Fock orbitals."], "values": {"cohesive energy": 5.26}, "minus_measured": {"cohesive energy": 0.12}}, {"method": "diffusion Monte Carlo", "program": "QMCPACK 4.4.0; Quantum ESPRESSO 7.5", "structure_from": "r²SCAN", "uncertainty_of_the_calculation": {"cohesive energy": 0.07}, "values": {"cohesive energy": 5.2}, "minus_measured": {"cohesive energy": 0.06}}]}, "without_a_value": [{"methods": ["OFR2 in VASP"], "why": "Our set-up doesn't run it."}]}